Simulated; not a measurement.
{"formula": "CsSc(SeO3)2", "space_group": "Pnma", "property": "cell", "units": {"volume": "Å³ per atom", "a": "Å", "b": "Å", "c": "Å"}, "notes": ["The measured volume is a single paper's, mostly at room temperature, and other papers' can differ from it by 1 or 2%.", "A calculated cell leaves out zero-point and thermal expansion, unless its method names them.", "The starting structure is a measured one from the Crystallography Open Database, with 40 atoms in the primitive cell.", "A method without structure_from relaxed the crystal itself. Its time sums all of its runs on this crystal, with any search of magnetic orders. A method with structure_from starts from that ground state, whose runs its time leaves out, and so does one with relaxed_again_from, which then relaxes the crystal by its own method. Runs on elements and free atoms, which many crystals share, are mostly left out too. Machines differ, so like runs' times can differ severalfold. K-points are counted before symmetry."], "caution": "Some of these results are doubtful; see the notes after them.", "measured": [{"quantity": "volume", "value": 17.12, "conditions": "at 298 K", "source": "Song and Ok, Inorganic Chemistry, 2015; COD 4342921"}, {"quantity": "a", "value": 17.48, "conditions": "at 298 K", "source": "Song and Ok, Inorganic Chemistry, 2015; COD 4342921"}, {"quantity": "b", "value": 5.604, "conditions": "at 298 K", "source": "Song and Ok, Inorganic Chemistry, 2015; COD 4342921"}, {"quantity": "c", "value": 6.992, "conditions": "at 298 K", "source": "Song and Ok, Inorganic Chemistry, 2015; COD 4342921"}], "calculated": {"the local density approximation": [{"method": "LDA", "program": "our DFT code", "values": {"volume": 16.06, "a": 17.157, "b": 5.566, "c": 6.726}, "minus_measured": {"volume": -1.06, "a": -0.323, "b": -0.038, "c": -0.266}, "volume_above_measured_percent": -6.2, "vCPU_hours": 0.7, "longest_run": "Our DFT code, LDA single point (40 atoms, 16 k-points, spin-polarised): 94 s on 4 vCPUs (Intel Xeon)"}], "GGAs": [{"method": "AM05", "program": "VASP 6.6.1", "values": {"volume": 18.08, "a": 18.015, "b": 5.632, "c": 7.127}, "minus_measured": {"volume": 0.96, "a": 0.535, "b": 0.028, "c": 0.135}, "volume_above_measured_percent": 5.6}, {"method": "BLYP", "program": "our DFT code", "caution": "Some of these results are doubtful; see the notes after them.", "values": {"volume": 19.45, "a": 18.401, "b": 5.739, "c": 7.367}, "minus_measured": {"volume": 2.33, "a": 0.921, "b": 0.135, "c": 0.375}, "volume_above_measured_percent": 13.6, "vCPU_hours": 0.51, "longest_run": "Our DFT code, BLYP single point (40 atoms, 16 k-points, spin-polarised): 1.7 min on 4 vCPUs (Intel Xeon)"}, {"method": "PBE", "program": "VASP 6.6.1", "values": {"volume": 18.52, "a": 18.102, "b": 5.683, "c": 7.2}, "minus_measured": {"volume": 1.4, "a": 0.622, "b": 0.079, "c": 0.208}, "volume_above_measured_percent": 8.1}, {"method": "PBE", "program": "our DFT code", "values": {"volume": 18.49, "a": 18.101, "b": 5.68, "c": 7.193}, "minus_measured": {"volume": 1.37, "a": 0.621, "b": 0.076, "c": 0.201}, "volume_above_measured_percent": 8.0, "vCPU_hours": 0.48, "longest_run": "Our DFT code, PBE single point (40 atoms, 16 k-points, spin-polarised): 99 s on 4 vCPUs (Intel Xeon)"}, {"method": "PBEsol", "program": "our DFT code", "values": {"volume": 17.25, "a": 17.687, "b": 5.614, "c": 6.948}, "minus_measured": {"volume": 0.13, "a": 0.207, "b": 0.01, "c": -0.044}, "volume_above_measured_percent": 0.7, "vCPU_hours": 0.52, "longest_run": "Our DFT code, PBEsol single point (40 atoms, 16 k-points, spin-polarised): 95 s on 4 vCPUs (Intel Xeon)"}, {"method": "PBEsol", "program": "VASP 6.6.1", "values": {"volume": 17.24, "a": 17.653, "b": 5.619, "c": 6.953}, "minus_measured": {"volume": 0.12, "a": 0.173, "b": 0.015, "c": -0.039}, "volume_above_measured_percent": 0.7}, {"method": "revPBE", "program": "our DFT code", "caution": "Some of these results are doubtful; see the notes after them.", "values": {"volume": 19.68, "a": 18.473, "b": 5.725, "c": 7.444}, "minus_measured": {"volume": 2.56, "a": 0.993, "b": 0.121, "c": 0.452}, "volume_above_measured_percent": 14.9, "vCPU_hours": 0.46, "longest_run": "Our DFT code, revPBE single point (40 atoms, 16 k-points, spin-polarised): 66 s on 4 vCPUs (Intel Xeon)"}, {"method": "RPBE", "program": "our DFT code", "caution": "Some of these results are doubtful; see the notes after them.", "values": {"volume": 19.9, "a": 18.509, "b": 5.739, "c": 7.494}, "minus_measured": {"volume": 2.78, "a": 1.029, "b": 0.135, "c": 0.502}, "volume_above_measured_percent": 16.2, "vCPU_hours": 0.54, "longest_run": "Our DFT code, RPBE single point (40 atoms, 16 k-points, spin-polarised): 1.7 min on 4 vCPUs (Intel Xeon)"}], "GGAs with dispersion forces": [{"method": "BEEF-vdW", "program": "VASP 6.6.1", "values": {"volume": 18.6, "a": 18.035, "b": 5.713, "c": 7.22}, "minus_measured": {"volume": 1.48, "a": 0.555, "b": 0.109, "c": 0.228}, "volume_above_measured_percent": 8.6}, {"method": "optB86b-vdW", "program": "VASP 6.6.1", "values": {"volume": 17.01, "a": 17.519, "b": 5.656, "c": 6.867}, "minus_measured": {"volume": -0.11, "a": 0.039, "b": 0.052, "c": -0.125}, "volume_above_measured_percent": -0.6}, {"method": "optB88-vdW", "program": "VASP 6.6.1", "values": {"volume": 17.13, "a": 17.544, "b": 5.67, "c": 6.886}, "minus_measured": {"volume": 0.01, "a": 0.064, "b": 0.066, "c": -0.106}, "volume_above_measured_percent": 0.0}, {"method": "PBE+D3", "program": "our DFT code", "values": {"volume": 17.41, "a": 17.683, "b": 5.655, "c": 6.963}, "minus_measured": {"volume": 0.29, "a": 0.203, "b": 0.051, "c": -0.029}, "volume_above_measured_percent": 1.7, "vCPU_hours": 0.6, "longest_run": "Our DFT code, PBE+D3 single point (40 atoms, 16 k-points, spin-polarised): 99 s on 4 vCPUs (Intel Xeon)"}, {"method": "rev-vdW-DF2", "program": "VASP 6.6.1", "values": {"volume": 17.14, "a": 17.562, "b": 5.658, "c": 6.901}, "minus_measured": {"volume": 0.02, "a": 0.082, "b": 0.054, "c": -0.091}, "volume_above_measured_percent": 0.1}, {"method": "revPBE+D3", "program": "our DFT code", "values": {"volume": 17.61, "a": 17.755, "b": 5.672, "c": 6.995}, "minus_measured": {"volume": 0.49, "a": 0.275, "b": 0.068, "c": 0.003}, "volume_above_measured_percent": 2.9, "vCPU_hours": 0.51, "longest_run": "Our DFT code, revPBE+D3 single point (40 atoms, 16 k-points, spin-polarised): 66 s on 4 vCPUs (Intel Xeon)"}, {"method": "rVV10", "program": "VASP 6.6.1", "values": {"volume": 17.26, "a": 17.589, "b": 5.701, "c": 6.883}, "minus_measured": {"volume": 0.14, "a": 0.109, "b": 0.097, "c": -0.109}, "volume_above_measured_percent": 0.8}, {"method": "vdW-DF-cx", "program": "VASP 6.6.1", "values": {"volume": 17.0, "a": 17.545, "b": 5.642, "c": 6.87}, "minus_measured": {"volume": -0.12, "a": 0.065, "b": 0.038, "c": -0.122}, "volume_above_measured_percent": -0.7}, {"method": "vdW-DF2", "program": "VASP 6.6.1", "values": {"volume": 18.39, "a": 17.961, "b": 5.768, "c": 7.101}, "minus_measured": {"volume": 1.27, "a": 0.481, "b": 0.164, "c": 0.109}, "volume_above_measured_percent": 7.4}, {"method": "vdW-DF3-opt2", "program": "VASP 6.6.1", "values": {"volume": 16.94, "a": 17.49, "b": 5.65, "c": 6.855}, "minus_measured": {"volume": -0.18, "a": 0.01, "b": 0.046, "c": -0.137}, "volume_above_measured_percent": -1.1}], "meta-GGAs": [{"method": "LAK", "program": "VASP 6.6.1", "values": {"volume": 17.51, "a": 17.614, "b": 5.655, "c": 7.03}, "minus_measured": {"volume": 0.39, "a": 0.134, "b": 0.051, "c": 0.038}, "volume_above_measured_percent": 2.2}, {"method": "MS2", "program": "VASP 6.6.1", "values": {"volume": 17.64, "a": 17.733, "b": 5.626, "c": 7.072}, "minus_measured": {"volume": 0.52, "a": 0.253, "b": 0.022, "c": 0.08}, "volume_above_measured_percent": 3.0}, {"method": "revTPSS", "program": "VASP 6.6.1", "values": {"volume": 18.02, "a": 17.973, "b": 5.648, "c": 7.099}, "minus_measured": {"volume": 0.9, "a": 0.493, "b": 0.044, "c": 0.107}, "volume_above_measured_percent": 5.2}, {"method": "r²SCAN", "program": "our DFT code", "values": {"volume": 17.41, "a": 17.629, "b": 5.629, "c": 7.015}, "minus_measured": {"volume": 0.29, "a": 0.149, "b": 0.025, "c": 0.023}, "volume_above_measured_percent": 1.6, "vCPU_hours": 0.66, "longest_run": "Our DFT code, r²SCAN single point with band energies (40 atoms, 16 k-points, bands at 35 k-points): 37 s on 16 vCPUs (AMD EPYC)"}, {"method": "r²SCAN", "program": "VASP 6.6.1", "values": {"volume": 17.42, "a": 17.616, "b": 5.632, "c": 7.022}, "minus_measured": {"volume": 0.3, "a": 0.136, "b": 0.028, "c": 0.03}, "volume_above_measured_percent": 1.7}, {"method": "r²SCAN+D3", "program": "our DFT code", "values": {"volume": 16.92, "a": 17.429, "b": 5.621, "c": 6.911}, "minus_measured": {"volume": -0.2, "a": -0.051, "b": 0.017, "c": -0.081}, "volume_above_measured_percent": -1.2, "vCPU_hours": 0.67, "longest_run": "Our DFT code, r²SCAN+D3 relaxation (40 atoms, 16 k-points, 6 steps): 28 s on 16 vCPUs (AMD EPYC)"}, {"method": "r²SCAN+D4", "program": "our DFT code", "values": {"volume": 17.02, "a": 17.473, "b": 5.621, "c": 6.932}, "minus_measured": {"volume": -0.1, "a": -0.007, "b": 0.017, "c": -0.06}, "volume_above_measured_percent": -0.6, "vCPU_hours": 0.95, "longest_run": "Our DFT code, r²SCAN+D4 single point with band energies (40 atoms, 16 k-points, bands at 35 k-points): 79 s on 16 vCPUs (Intel Xeon)"}, {"method": "r²SCAN+rVV10", "program": "our DFT code", "values": {"volume": 16.74, "a": 17.362, "b": 5.621, "c": 6.861}, "minus_measured": {"volume": -0.38, "a": -0.118, "b": 0.017, "c": -0.131}, "volume_above_measured_percent": -2.2, "vCPU_hours": 0.57, "longest_run": "Our DFT code, r²SCAN+rVV10 relaxation (40 atoms, 16 k-points, 8 steps): 25 s on 16 vCPUs (AMD EPYC)"}, {"method": "SCAN", "program": "VASP 6.6.1", "values": {"volume": 17.23, "a": 17.518, "b": 5.627, "c": 6.992}, "minus_measured": {"volume": 0.11, "a": 0.038, "b": 0.023, "c": 0.0}, "volume_above_measured_percent": 0.6}], "hybrid functionals": [{"method": "B3LYP", "program": "our DFT code", "caution": "Some of these results are doubtful; see the notes after them.", "values": {"volume": 18.7, "a": 18.115, "b": 5.673, "c": 7.279}, "minus_measured": {"volume": 1.58, "a": 0.635, "b": 0.069, "c": 0.287}, "volume_above_measured_percent": 9.2, "vCPU_hours": 1.7, "longest_run": "Our DFT code, B3LYP relaxation (40 atoms, 9 k-points, 7 steps): 1.7 min on 16 vCPUs (AMD EPYC)"}, {"method": "HSE06", "program": "our DFT code", "values": {"volume": 17.95, "a": 17.896, "b": 5.622, "c": 7.135}, "minus_measured": {"volume": 0.83, "a": 0.416, "b": 0.018, "c": 0.143}, "volume_above_measured_percent": 4.8, "vCPU_hours": 1.8, "longest_run": "Our DFT code, HSE06 relaxation (40 atoms, 9 k-points, 6 steps): 1.9 min on 16 vCPUs (AMD EPYC)"}, {"method": "HSE06", "program": "VASP 6.6.1", "values": {"volume": 17.89, "a": 17.929, "b": 5.615, "c": 7.106}, "minus_measured": {"volume": 0.77, "a": 0.449, "b": 0.011, "c": 0.114}, "volume_above_measured_percent": 4.5}, {"method": "HSE06+D3", "program": "our DFT code", "values": {"volume": 16.67, "a": 17.346, "b": 5.595, "c": 6.87}, "minus_measured": {"volume": -0.45, "a": -0.134, "b": -0.009, "c": -0.122}, "volume_above_measured_percent": -2.7, "vCPU_hours": 1.6, "longest_run": "Our DFT code, HSE06+D3 relaxation (40 atoms, 9 k-points, 6 steps): 77 s on 16 vCPUs (AMD EPYC)"}, {"method": "HSEsol", "program": "our DFT code", "values": {"volume": 17.06, "a": 17.573, "b": 5.579, "c": 6.961}, "minus_measured": {"volume": -0.06, "a": 0.093, "b": -0.025, "c": -0.031}, "volume_above_measured_percent": -0.4, "vCPU_hours": 5.1, "longest_run": "Our DFT code, HSEsol relaxation (40 atoms, 9 k-points, 8 steps): 11 min on 16 vCPUs (AMD EPYC)"}, {"method": "PBE0", "program": "our DFT code", "values": {"volume": 17.91, "a": 17.879, "b": 5.621, "c": 7.13}, "minus_measured": {"volume": 0.79, "a": 0.399, "b": 0.017, "c": 0.138}, "volume_above_measured_percent": 4.6, "vCPU_hours": 2.8, "longest_run": "Our DFT code, PBE0 relaxation (40 atoms, 9 k-points, 6 steps): 5.2 min on 16 vCPUs (Intel Xeon)"}, {"method": "r²SCAN0", "program": "our DFT code", "values": {"volume": 17.22, "a": 17.555, "b": 5.597, "c": 7.01}, "minus_measured": {"volume": 0.1, "a": 0.075, "b": -0.007, "c": 0.018}, "volume_above_measured_percent": 0.6, "vCPU_hours": 2.1, "longest_run": "Our DFT code, r²SCAN0 relaxation (40 atoms, 9 k-points, 7 steps): 2.5 min on 16 vCPUs (AMD EPYC)"}, {"method": "r²SCANh", "program": "our DFT code", "values": {"volume": 17.32, "a": 17.589, "b": 5.617, "c": 7.013}, "minus_measured": {"volume": 0.2, "a": 0.109, "b": 0.013, "c": 0.021}, "volume_above_measured_percent": 1.1, "vCPU_hours": 2.3, "longest_run": "Our DFT code, r²SCANh relaxation (40 atoms, 9 k-points, 6 steps): 3.5 min on 16 vCPUs (Intel Xeon)"}]}, "without_a_value": [{"methods": ["r²SCAN in ABINIT"]}, {"methods": ["r²SCAN-L in VASP"], "why": "Our set-up doesn't run it."}, {"methods": ["OFR2 in VASP"], "why": "Our set-up doesn't run it."}], "notes_on_the_results": {"notes_on_several_methods": [{"methods": ["BLYP", "revPBE", "RPBE", "B3LYP"], "note": "Its relaxation moved far from the starting structure, so its bonding may differ from the real crystal's."}]}}